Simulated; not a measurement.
{"formula": "OsS2", "space_group": "Pa-3", "property": "cell", "units": {"volume": "Å³ per atom", "a": "Å"}, "notes": ["The measured volume is a single paper's, mostly at room temperature, and other papers' can differ from it by 1 or 2%.", "A calculated cell leaves out zero-point and thermal expansion, unless its method names them.", "The starting structure is a measured one from the Crystallography Open Database, with 12 atoms in the primitive cell.", "A method without structure_from relaxed the crystal itself. Its time sums all of its runs on this crystal, with any search of magnetic orders. A method with structure_from starts from that ground state, whose runs its time leaves out, and so does one with relaxed_again_from, which then relaxes the crystal by its own method. Runs on elements and free atoms, which many crystals share, are mostly left out too. Machines differ, so like runs' times can differ severalfold. K-points are counted before symmetry."], "measured": [{"quantity": "volume", "value": 14.78, "conditions": "at an unlisted temperature", "source": "Stingl et al., Zeitschrift für Kristallographie, 1992; COD 9008419"}, {"quantity": "a", "value": 5.619, "conditions": "at an unlisted temperature", "source": "Stingl et al., Zeitschrift für Kristallographie, 1992; COD 9008419"}], "calculated": {"learned potentials": [{"method": "MACE-MPA-0 (a learned potential that was trained on PBE), at its own relaxed structure and not DFT's", "program": "UPET 0.3.1; MACE 0.3.16; ASE 3.30", "calculation": "a look by learned potentials", "values": {"volume": 15.09}, "minus_measured": {"volume": 0.31}, "vCPU_hours": 0.25, "longest_run": "The learned potentials MACE-MPA-0, PET-MAD, PET-OMat and PET-OMATPES, relaxation in each (32 atoms): 1.9 min on 4 vCPUs (AMD EPYC)", "time_is_shared_with": ["PET-MAD", "PET-OMATPES", "PET-OMat"]}, {"method": "PET-MAD (a learned potential that was trained on r²SCAN), at its own relaxed structure and not DFT's", "program": "UPET 0.3.1; MACE 0.3.16; ASE 3.30", "calculation": "a look by learned potentials", "values": {"volume": 14.96}, "minus_measured": {"volume": 0.18}, "vCPU_hours": 0.25, "longest_run": "The learned potentials MACE-MPA-0, PET-MAD, PET-OMat and PET-OMATPES, relaxation in each (32 atoms): 1.9 min on 4 vCPUs (AMD EPYC)", "time_is_shared_with": ["PET-OMATPES", "PET-OMat", "MACE-MPA-0"]}, {"method": "PET-OMat (a learned potential that was trained on PBE), at its own relaxed structure and not DFT's", "program": "UPET 0.3.1; MACE 0.3.16; ASE 3.30", "calculation": "a look by learned potentials", "values": {"volume": 15.15}, "minus_measured": {"volume": 0.37}, "vCPU_hours": 0.25, "longest_run": "The learned potentials MACE-MPA-0, PET-MAD, PET-OMat and PET-OMATPES, relaxation in each (32 atoms): 1.9 min on 4 vCPUs (AMD EPYC)", "time_is_shared_with": ["PET-MAD", "PET-OMATPES", "MACE-MPA-0"]}, {"method": "PET-OMATPES (a learned potential that was trained on r²SCAN), at its own relaxed structure and not DFT's", "program": "UPET 0.3.1; MACE 0.3.16; ASE 3.30", "calculation": "a look by learned potentials", "values": {"volume": 14.95}, "minus_measured": {"volume": 0.17}, "vCPU_hours": 0.25, "longest_run": "The learned potentials MACE-MPA-0, PET-MAD, PET-OMat and PET-OMATPES, relaxation in each (32 atoms): 1.9 min on 4 vCPUs (AMD EPYC)", "time_is_shared_with": ["PET-MAD", "PET-OMat", "MACE-MPA-0"]}], "the local density approximation": [{"method": "LDA", "program": "our DFT code", "values": {"volume": 14.43, "a": 5.574}, "minus_measured": {"volume": -0.35, "a": -0.045}, "volume_above_measured_percent": -2.4, "vCPU_hours": 0.14, "longest_run": "Our DFT code, LDA relaxation (12 atoms, 250 k-points, 5 steps): 21 s on 4 vCPUs (Intel Xeon)"}], "GGAs": [{"method": "AM05", "program": "VASP 6.6.1", "values": {"volume": 14.57, "a": 5.591}, "minus_measured": {"volume": -0.21, "a": -0.028}, "volume_above_measured_percent": -1.5}, {"method": "BLYP", "program": "our DFT code", "values": {"volume": 16.08, "a": 5.778}, "minus_measured": {"volume": 1.3, "a": 0.159}, "volume_above_measured_percent": 8.8, "vCPU_hours": 0.15, "longest_run": "Our DFT code, BLYP single point (12 atoms, 250 k-points, spin-polarised, light settings): 23 s on 4 vCPUs (Intel Xeon)"}, {"method": "PBE", "program": "VASP 6.6.1", "values": {"volume": 15.14, "a": 5.664}, "minus_measured": {"volume": 0.36, "a": 0.045}, "volume_above_measured_percent": 2.4}, {"method": "PBE", "program": "our DFT code", "values": {"volume": 15.13, "a": 5.662}, "minus_measured": {"volume": 0.35, "a": 0.043}, "volume_above_measured_percent": 2.3, "vCPU_hours": 0.13, "longest_run": "Our DFT code, PBE single point (12 atoms, 250 k-points, spin-polarised, light settings): 24 s on 4 vCPUs (Intel Xeon)"}, {"method": "PBEsol", "program": "our DFT code", "values": {"volume": 14.64, "a": 5.601}, "minus_measured": {"volume": -0.14, "a": -0.018}, "volume_above_measured_percent": -1.0, "vCPU_hours": 0.15, "longest_run": "Our DFT code, PBEsol single point (12 atoms, 250 k-points, spin-polarised, light settings): 23 s on 4 vCPUs (Intel Xeon)"}, {"method": "PBEsol", "program": "VASP 6.6.1", "values": {"volume": 14.66, "a": 5.603}, "minus_measured": {"volume": -0.12, "a": -0.016}, "volume_above_measured_percent": -0.8}, {"method": "revPBE", "program": "our DFT code", "values": {"volume": 15.29, "a": 5.682}, "minus_measured": {"volume": 0.51, "a": 0.063}, "volume_above_measured_percent": 3.4, "vCPU_hours": 0.12, "longest_run": "Our DFT code, revPBE relaxation (12 atoms, 5×5×5 k-mesh, 7 steps): 19 s on 4 vCPUs (Intel Xeon)"}, {"method": "RPBE", "program": "our DFT code", "values": {"volume": 15.36, "a": 5.691}, "minus_measured": {"volume": 0.58, "a": 0.072}, "volume_above_measured_percent": 3.9, "vCPU_hours": 0.13, "longest_run": "Our DFT code, RPBE single point with band energies (12 atoms, 250 k-points, bands at 69 k-points): 18 s on 4 vCPUs (Intel Xeon)"}], "GGAs with dispersion forces": [{"method": "BEEF-vdW", "program": "VASP 6.6.1", "values": {"volume": 15.3, "a": 5.684}, "minus_measured": {"volume": 0.52, "a": 0.065}, "volume_above_measured_percent": 3.5}, {"method": "optB86b-vdW", "program": "VASP 6.6.1", "values": {"volume": 15.03, "a": 5.65}, "minus_measured": {"volume": 0.25, "a": 0.031}, "volume_above_measured_percent": 1.7}, {"method": "optB88-vdW", "program": "VASP 6.6.1", "values": {"volume": 15.35, "a": 5.69}, "minus_measured": {"volume": 0.57, "a": 0.071}, "volume_above_measured_percent": 3.8}, {"method": "PBE+D3", "program": "our DFT code", "values": {"volume": 14.75, "a": 5.615}, "minus_measured": {"volume": -0.03, "a": -0.004}, "volume_above_measured_percent": -0.2, "vCPU_hours": 0.14, "longest_run": "Our DFT code, PBE+D3 relaxation (12 atoms, 5×5×5 k-mesh, 5 steps): 16 s on 4 vCPUs (Intel Xeon)"}, {"method": "rev-vdW-DF2", "program": "VASP 6.6.1", "values": {"volume": 15.05, "a": 5.652}, "minus_measured": {"volume": 0.27, "a": 0.033}, "volume_above_measured_percent": 1.8}, {"method": "revPBE+D3", "program": "our DFT code", "values": {"volume": 14.56, "a": 5.59}, "minus_measured": {"volume": -0.22, "a": -0.029}, "volume_above_measured_percent": -1.5, "vCPU_hours": 0.12, "longest_run": "Our DFT code, revPBE+D3 single point with band energies (12 atoms, 250 k-points, bands at 98 k-points): 21 s on 4 vCPUs (Intel Xeon)"}, {"method": "rVV10", "program": "VASP 6.6.1", "values": {"volume": 15.71, "a": 5.734}, "minus_measured": {"volume": 0.93, "a": 0.115}, "volume_above_measured_percent": 6.3}, {"method": "vdW-DF-cx", "program": "VASP 6.6.1", "values": {"volume": 14.83, "a": 5.625}, "minus_measured": {"volume": 0.05, "a": 0.006}, "volume_above_measured_percent": 0.3}, {"method": "vdW-DF2", "program": "VASP 6.6.1", "values": {"volume": 16.72, "a": 5.855}, "minus_measured": {"volume": 1.94, "a": 0.236}, "volume_above_measured_percent": 13.1}, {"method": "vdW-DF3-opt2", "program": "VASP 6.6.1", "values": {"volume": 15.0, "a": 5.647}, "minus_measured": {"volume": 0.22, "a": 0.028}, "volume_above_measured_percent": 1.5}], "meta-GGAs": [{"method": "LAK", "program": "VASP 6.6.1", "values": {"volume": 15.4, "a": 5.696}, "minus_measured": {"volume": 0.62, "a": 0.077}, "volume_above_measured_percent": 4.2}, {"method": "MS2", "program": "VASP 6.6.1", "values": {"volume": 14.76, "a": 5.617}, "minus_measured": {"volume": -0.02, "a": -0.002}, "volume_above_measured_percent": -0.1}, {"method": "OFR2", "program": "VASP 6.6.1", "values": {"volume": 14.86, "a": 5.629}, "minus_measured": {"volume": 0.08, "a": 0.01}, "volume_above_measured_percent": 0.5}, {"method": "revTPSS", "program": "VASP 6.6.1", "values": {"volume": 14.86, "a": 5.628}, "minus_measured": {"volume": 0.08, "a": 0.009}, "volume_above_measured_percent": 0.5}, {"method": "r²SCAN", "program": "our DFT code", "values": {"volume": 14.94, "a": 5.638}, "minus_measured": {"volume": 0.16, "a": 0.019}, "volume_above_measured_percent": 1.0, "vCPU_hours": 0.081, "longest_run": "Our DFT code, r²SCAN single point (12 atoms, 54 k-points, spin-polarised): 13 s on 4 vCPUs (Intel Xeon)"}, {"method": "r²SCAN", "program": "VASP 6.6.1", "values": {"volume": 14.95, "a": 5.64}, "minus_measured": {"volume": 0.17, "a": 0.021}, "volume_above_measured_percent": 1.1}, {"method": "r²SCAN", "program": "ABINIT 10.8.3", "values": {"volume": 15.02, "a": 5.648}, "minus_measured": {"volume": 0.24, "a": 0.029}, "volume_above_measured_percent": 1.6}, {"method": "r²SCAN+D3", "program": "our DFT code", "values": {"volume": 14.77, "a": 5.617}, "minus_measured": {"volume": -0.01, "a": -0.002}, "volume_above_measured_percent": -0.1, "vCPU_hours": 0.099, "longest_run": "Our DFT code, r²SCAN+D3 relaxation (12 atoms, 5×5×5 k-mesh, 6 steps): 22 s on 4 vCPUs (Intel Xeon)"}, {"method": "r²SCAN+D4", "program": "our DFT code", "values": {"volume": 14.82, "a": 5.624}, "minus_measured": {"volume": 0.04, "a": 0.005}, "volume_above_measured_percent": 0.3, "vCPU_hours": 0.1, "longest_run": "Our DFT code, r²SCAN+D4 relaxation (12 atoms, 5×5×5 k-mesh, 5 steps): 20 s on 4 vCPUs (Intel Xeon)"}, {"method": "r²SCAN+rVV10", "program": "our DFT code", "values": {"volume": 14.83, "a": 5.625}, "minus_measured": {"volume": 0.05, "a": 0.006}, "volume_above_measured_percent": 0.3, "vCPU_hours": 0.14, "longest_run": "Our DFT code, r²SCAN+rVV10 relaxation (12 atoms, 5×5×5 k-mesh, 4 steps): 32 s on 4 vCPUs (Intel Xeon)"}, {"method": "r²SCAN-L", "program": "VASP 6.6.1", "values": {"volume": 15.2, "a": 5.672}, "minus_measured": {"volume": 0.42, "a": 0.053}, "volume_above_measured_percent": 2.8}, {"method": "SCAN", "program": "VASP 6.6.1", "values": {"volume": 14.76, "a": 5.616}, "minus_measured": {"volume": -0.02, "a": -0.003}, "volume_above_measured_percent": -0.1}], "hybrid functionals": [{"method": "B3LYP", "program": "our DFT code", "values": {"volume": 15.47, "a": 5.705}, "minus_measured": {"volume": 0.69, "a": 0.086}, "volume_above_measured_percent": 4.6, "vCPU_hours": 1.9, "longest_run": "Our DFT code, B3LYP relaxation (12 atoms, 54 k-points, 5 steps): 2.5 min on 16 vCPUs (AMD EPYC)"}, {"method": "HSE06", "program": "our DFT code", "values": {"volume": 14.67, "a": 5.604}, "minus_measured": {"volume": -0.11, "a": -0.015}, "volume_above_measured_percent": -0.8, "vCPU_hours": 1.5, "longest_run": "Our DFT code, HSE06 single point with band energies (12 atoms, 5×5×5 k-mesh, bands at 2 k-points): 87 s on 16 vCPUs (Intel Xeon)"}, {"method": "HSE06", "program": "VASP 6.6.1", "values": {"volume": 14.65, "a": 5.601}, "minus_measured": {"volume": -0.13, "a": -0.018}, "volume_above_measured_percent": -0.9}, {"method": "HSE06+D3", "program": "our DFT code", "values": {"volume": 14.26, "a": 5.552}, "minus_measured": {"volume": -0.52, "a": -0.067}, "volume_above_measured_percent": -3.5, "vCPU_hours": 1.6, "longest_run": "Our DFT code, HSE06+D3 relaxation (12 atoms, 54 k-points, 5 steps): 1.7 min on 16 vCPUs (Intel Xeon)"}, {"method": "HSEsol", "program": "our DFT code", "values": {"volume": 14.4, "a": 5.57}, "minus_measured": {"volume": -0.38, "a": -0.049}, "volume_above_measured_percent": -2.6, "vCPU_hours": 1.5, "longest_run": "Our DFT code, HSEsol relaxation (12 atoms, 54 k-points, 5 steps): 2.2 min on 16 vCPUs (Intel Xeon)"}, {"method": "PBE0", "program": "our DFT code", "values": {"volume": 14.68, "a": 5.606}, "minus_measured": {"volume": -0.1, "a": -0.013}, "volume_above_measured_percent": -0.7, "vCPU_hours": 1.9, "longest_run": "Our DFT code, PBE0 relaxation (12 atoms, 54 k-points, 5 steps): 2.1 min on 16 vCPUs (Intel Xeon)"}, {"method": "r²SCAN0", "program": "our DFT code", "values": {"volume": 14.63, "a": 5.599}, "minus_measured": {"volume": -0.15, "a": -0.02}, "volume_above_measured_percent": -1.1, "vCPU_hours": 1.7, "longest_run": "Our DFT code, r²SCAN0 relaxation (12 atoms, 54 k-points, 5 steps): 1.7 min on 16 vCPUs (Intel Xeon)"}, {"method": "r²SCANh", "program": "our DFT code", "values": {"volume": 14.79, "a": 5.62}, "minus_measured": {"volume": 0.01, "a": 0.001}, "volume_above_measured_percent": 0.1, "vCPU_hours": 1.6, "longest_run": "Our DFT code, r²SCANh relaxation (12 atoms, 54 k-points, 5 steps): 2.4 min on 16 vCPUs (Intel Xeon)"}]}}